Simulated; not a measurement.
{"formula": "Mg", "space_group": "P6_3/mmc", "property": "stiffness", "units": {"bulk modulus": "GPa", "isotropic shear modulus": "GPa", "isotropic Young's modulus": "GPa", "elastic constant C₁₁": "GPa", "elastic constant C₁₂": "GPa", "elastic constant C₁₃": "GPa", "elastic constant C₃₃": "GPa", "elastic constant C₄₄": "GPa", "elastic constant C₆₆": "GPa", "hardness": "GPa"}, "notes": ["Crystals usually soften as they warm, so a modulus that is measured at room temperature tends to lie below the true one at 0 K.", "A hardness depends on the load, and on the sample's defects and grain size.", "The starting structure is a measured one from the Crystallography Open Database, with 2 atoms in the primitive cell.", "A method without structure_from relaxed the crystal itself. Its time sums all of its runs on this crystal, with any search of magnetic orders. A method with structure_from starts from that ground state, whose runs its time leaves out, and so does one with relaxed_again_from, which then relaxes the crystal by its own method. Runs on elements and free atoms, which many crystals share, are mostly left out too. Machines differ, so like runs' times can differ severalfold. K-points are counted before symmetry."], "notes_on_several_methods": [{"methods": ["B3LYP", "PBE0", "r²SCAN0", "r²SCANh"], "note": "With unscreened exchange a metal's shear constants may be further off."}], "caution": "Some of these results are doubtful; see the notes after them.", "measured": [{"quantity": "bulk modulus", "value": 35.5, "conditions": "from the elastic constants", "source": "assessed by Schröder et al., arXiv:cond-mat/0307038, 2003"}, {"quantity": "isotropic shear modulus", "value": 17.3, "conditions": "at room temperature, from the elastic constants, on a single crystal", "source": "assessed by Tromans, International Journal of Research and Reviews in Applied Sciences, 2011"}, {"quantity": "isotropic Young's modulus", "value": 44.6, "conditions": "at room temperature, from the elastic constants, on a single crystal", "source": "assessed by Tromans, International Journal of Research and Reviews in Applied Sciences, 2011"}, {"quantity": "isotropic Poisson's ratio", "value": 0.289, "conditions": "at room temperature, from the elastic constants, on a single crystal", "source": "assessed by Tromans, International Journal of Research and Reviews in Applied Sciences, 2011"}, {"quantity": "elastic constant C₁₁", "value": 59.3, "conditions": "at room temperature, on a single crystal", "source": "quoted by Yousefpour and Bhattacharya, arXiv:2612.09144, 2026"}, {"quantity": "elastic constant C₁₂", "value": 25.9, "conditions": "at room temperature, on a single crystal", "source": "quoted by Yousefpour and Bhattacharya, arXiv:2612.09144, 2026"}, {"quantity": "elastic constant C₁₃", "value": 21.6, "conditions": "at room temperature, on a single crystal", "source": "quoted by Yousefpour and Bhattacharya, arXiv:2612.09144, 2026"}, {"quantity": "elastic constant C₃₃", "value": 61.4, "conditions": "at room temperature, on a single crystal", "source": "quoted by Yousefpour and Bhattacharya, arXiv:2612.09144, 2026"}, {"quantity": "elastic constant C₄₄", "value": 16.3, "conditions": "at room temperature, on a single crystal", "source": "quoted by Yousefpour and Bhattacharya, arXiv:2612.09144, 2026"}, {"quantity": "elastic constant C₆₆", "value": 16.8, "source": "quoted by Nie and Xie, Physical Review B, 2007"}, {"quantity": "slope of the bulk modulus with pressure", "value": 4.05, "conditions": "at 300 K, by x-ray diffraction", "source": "quoted by Courac et al., arXiv:1909.00645, 2019"}, {"quantity": "hardness", "value": 0.314, "conditions": "roughly, a Vickers hardness, under 0.49 N, by indentation, on a coarse-grained, as-cast polycrystal", "source": "Qiao et al., Materials Science and Engineering A, 2014"}], "calculated": {"learned potentials": [{"method": "PET-MAD, Reuss's bound at 300 K, on a structure that the potential relaxed and DFT didn't", "program": "the learned potential PET-MAD", "relaxed_again_from": "r²SCAN", "calculation": "quasi-harmonic phonons in a learned potential", "values": {"bulk modulus": 36.3}, "details": {"bulk modulus": "and 37.7 at 0 K without vibrations"}, "minus_measured": {"bulk modulus": 0.8}, "vCPU_hours": 0.053, "longest_run": "The learned potential PET-MAD, relaxation, and quasi-harmonic phonons in supercells (2-atom unit cell): 35 s on 4 vCPUs (AMD EPYC)"}, {"method": "PET-OMAD, Reuss's bound at 300 K, on a structure that the potential relaxed and DFT didn't", "program": "the learned potential PET-OMAD", "relaxed_again_from": "r²SCAN", "calculation": "quasi-harmonic phonons in a learned potential", "values": {"bulk modulus": 31.7}, "details": {"bulk modulus": "and 35.5 at 0 K without vibrations"}, "minus_measured": {"bulk modulus": -3.8}, "vCPU_hours": 0.039, "longest_run": "The learned potential PET-OMAD, relaxation, and quasi-harmonic phonons in supercells (2-atom unit cell): 24 s on 4 vCPUs (AMD EPYC)"}, {"method": "PET-OMat, Reuss's bound at 300 K, on a structure that the potential relaxed and DFT didn't", "program": "the learned potential PET-OMat", "relaxed_again_from": "r²SCAN", "calculation": "quasi-harmonic phonons in a learned potential", "values": {"bulk modulus": 26.6}, "details": {"bulk modulus": "and 31.4 at 0 K without vibrations"}, "minus_measured": {"bulk modulus": -8.9}, "vCPU_hours": 0.04, "longest_run": "The learned potential PET-OMat, relaxation, and quasi-harmonic phonons in supercells (2-atom unit cell): 26 s on 4 vCPUs (AMD EPYC)"}], "the local density approximation": [{"method": "LDA", "program": "our DFT code", "structure_from": "LDA", "calculation": "small strains", "values": {"bulk modulus": 40.0, "isotropic shear modulus": 19.9, "isotropic Young's modulus": 51.2, "isotropic Poisson's ratio": 0.287, "elastic constant C₁₁": 67.0, "elastic constant C₁₂": 30.4, "elastic constant C₁₃": 23.5, "elastic constant C₃₃": 71.2, "elastic constant C₄₄": 19.6, "elastic constant C₆₆": 18.3}, "minus_measured": {"bulk modulus": 4.5, "isotropic shear modulus": 2.6, "isotropic Young's modulus": 6.6, "isotropic Poisson's ratio": -0.002, "elastic constant C₁₁": 7.7, "elastic constant C₁₂": 4.5, "elastic constant C₁₃": 1.9, "elastic constant C₃₃": 9.8, "elastic constant C₄₄": 3.3, "elastic constant C₆₆": 1.5}, "vCPU_hours": 0.11, "longest_run": "Our DFT code, LDA relaxation in a fixed cell for the elastic constants (2 atoms, 10,816 k-points, 3 steps): 15 s on 16 vCPUs (Intel Xeon)"}], "GGAs": [{"method": "AM05", "program": "VASP 6.6.1", "structure_from": "AM05", "calculation": "small strains", "values": {"bulk modulus": 37.8, "isotropic shear modulus": 19.4, "isotropic Young's modulus": 49.7, "isotropic Poisson's ratio": 0.28, "elastic constant C₁₁": 64.8, "elastic constant C₁₂": 30.1, "elastic constant C₁₃": 20.1, "elastic constant C₃₃": 69.7, "elastic constant C₄₄": 18.9, "elastic constant C₆₆": 17.4}, "minus_measured": {"bulk modulus": 2.3, "isotropic shear modulus": 2.1, "isotropic Young's modulus": 5.1, "isotropic Poisson's ratio": -0.009, "elastic constant C₁₁": 5.5, "elastic constant C₁₂": 4.2, "elastic constant C₁₃": -1.5, "elastic constant C₃₃": 8.3, "elastic constant C₄₄": 2.6, "elastic constant C₆₆": 0.6}}, {"method": "BLYP", "program": "our DFT code", "structure_from": "BLYP", "calculation": "small strains", "values": {"bulk modulus": 31.4, "isotropic shear modulus": 14.2, "isotropic Young's modulus": 37.1, "isotropic Poisson's ratio": 0.303, "elastic constant C₁₁": 51.9, "elastic constant C₁₂": 22.1, "elastic constant C₁₃": 21.5, "elastic constant C₃₃": 49.3, "elastic constant C₄₄": 13.5, "elastic constant C₆₆": 14.9}, "minus_measured": {"bulk modulus": -4.1, "isotropic shear modulus": -3.1, "isotropic Young's modulus": -7.5, "isotropic Poisson's ratio": 0.014, "elastic constant C₁₁": -7.4, "elastic constant C₁₂": -3.8, "elastic constant C₁₃": -0.1, "elastic constant C₃₃": -12.1, "elastic constant C₄₄": -2.8, "elastic constant C₆₆": -1.9}, "vCPU_hours": 0.12, "longest_run": "Our DFT code, BLYP relaxation in a fixed cell for the elastic constants (2 atoms, 10,000 k-points, 2 steps): 15 s on 16 vCPUs (AMD EPYC)"}, {"method": "PBE", "program": "our DFT code", "structure_from": "PBE", "calculation": "small strains", "values": {"bulk modulus": 36.3, "isotropic shear modulus": 18.1, "isotropic Young's modulus": 46.6, "isotropic Poisson's ratio": 0.286, "elastic constant C₁₁": 60.9, "elastic constant C₁₂": 27.5, "elastic constant C₁₃": 21.4, "elastic constant C₃₃": 64.6, "elastic constant C₄₄": 17.8, "elastic constant C₆₆": 16.7}, "minus_measured": {"bulk modulus": 0.8, "isotropic shear modulus": 0.8, "isotropic Young's modulus": 2.0, "isotropic Poisson's ratio": -0.003, "elastic constant C₁₁": 1.6, "elastic constant C₁₂": 1.6, "elastic constant C₁₃": -0.2, "elastic constant C₃₃": 3.2, "elastic constant C₄₄": 1.5, "elastic constant C₆₆": -0.1}, "vCPU_hours": 0.19, "longest_run": "Our DFT code, PBE relaxation in a fixed cell for the elastic constants (2 atoms, 10,816 k-points, 3 steps): 26 s on 16 vCPUs (Intel Xeon)"}, {"method": "PBEsol", "program": "our DFT code", "structure_from": "PBEsol", "calculation": "small strains", "values": {"bulk modulus": 37.6, "isotropic shear modulus": 19.1, "isotropic Young's modulus": 49.0, "isotropic Poisson's ratio": 0.283, "elastic constant C₁₁": 63.5, "elastic constant C₁₂": 28.5, "elastic constant C₁₃": 21.7, "elastic constant C₃₃": 67.9, "elastic constant C₄₄": 18.8, "elastic constant C₆₆": 17.5}, "minus_measured": {"bulk modulus": 2.1, "isotropic shear modulus": 1.8, "isotropic Young's modulus": 4.4, "isotropic Poisson's ratio": -0.006, "elastic constant C₁₁": 4.2, "elastic constant C₁₂": 2.6, "elastic constant C₁₃": 0.1, "elastic constant C₃₃": 6.5, "elastic constant C₄₄": 2.5, "elastic constant C₆₆": 0.7}, "vCPU_hours": 0.12, "longest_run": "Our DFT code, PBEsol relaxation in a fixed cell for the elastic constants (2 atoms, 10,816 k-points, 3 steps): 14 s on 16 vCPUs (AMD EPYC)"}, {"method": "PBEsol, Reuss's bound at 300 K, on the crystal relaxed again in that", "program": "Our DFT code; the learned potential PET-OMAD; the learned potential PET-MAD; the learned potential PET-OMat", "relaxed_again_from": "r²SCAN", "calculation": "quasi-harmonic phonons", "notes": ["Learned potentials only chose its wavevectors and screened its stability."], "values": {"bulk modulus": 34.3}, "details": {"bulk modulus": "and 37.3 at 0 K without vibrations"}, "minus_measured": {"bulk modulus": -1.2}, "vCPU_hours": 0.24, "longest_run": "Our DFT code, PBEsol single point (8 atoms, 192 k-points, 551 eV cutoff): 10 s on 4 vCPUs (AMD EPYC)"}, {"method": "revPBE", "program": "our DFT code", "structure_from": "revPBE", "calculation": "small strains", "values": {"bulk modulus": 34.7, "isotropic shear modulus": 17.9, "isotropic Young's modulus": 45.7, "isotropic Poisson's ratio": 0.28, "elastic constant C₁₁": 59.2, "elastic constant C₁₂": 25.4, "elastic constant C₁₃": 20.2, "elastic constant C₃₃": 62.2, "elastic constant C₄₄": 17.3, "elastic constant C₆₆": 16.9}, "minus_measured": {"bulk modulus": -0.8, "isotropic shear modulus": 0.6, "isotropic Young's modulus": 1.1, "isotropic Poisson's ratio": -0.009, "elastic constant C₁₁": -0.1, "elastic constant C₁₂": -0.5, "elastic constant C₁₃": -1.4, "elastic constant C₃₃": 0.8, "elastic constant C₄₄": 1.0, "elastic constant C₆₆": 0.1}, "vCPU_hours": 0.11, "longest_run": "Our DFT code, revPBE relaxation in a fixed cell for the elastic constants (2 atoms, 10,000 k-points, 3 steps): 13 s on 16 vCPUs (AMD EPYC)"}, {"method": "RPBE", "program": "our DFT code", "structure_from": "RPBE", "calculation": "small strains", "values": {"bulk modulus": 34.4, "isotropic shear modulus": 17.7, "isotropic Young's modulus": 45.4, "isotropic Poisson's ratio": 0.28, "elastic constant C₁₁": 58.8, "elastic constant C₁₂": 25.2, "elastic constant C₁₃": 20.1, "elastic constant C₃₃": 61.7, "elastic constant C₄₄": 17.1, "elastic constant C₆₆": 16.8}, "minus_measured": {"bulk modulus": -1.1, "isotropic shear modulus": 0.4, "isotropic Young's modulus": 0.8, "isotropic Poisson's ratio": -0.009, "elastic constant C₁₁": -0.5, "elastic constant C₁₂": -0.7, "elastic constant C₁₃": -1.5, "elastic constant C₃₃": 0.3, "elastic constant C₄₄": 0.8, "elastic constant C₆₆": 0.0}, "vCPU_hours": 0.087, "longest_run": "Our DFT code, RPBE relaxation in a fixed cell for the elastic constants (2 atoms, 10,000 k-points, 3 steps): 10 s on 16 vCPUs (AMD EPYC)"}], "GGAs with dispersion forces": [{"method": "BEEF-vdW", "program": "VASP 6.6.1", "structure_from": "BEEF-vdW", "calculation": "small strains", "values": {"bulk modulus": 35.3, "isotropic shear modulus": 18.2, "isotropic Young's modulus": 46.6, "isotropic Poisson's ratio": 0.28, "elastic constant C₁₁": 61.0, "elastic constant C₁₂": 25.2, "elastic constant C₁₃": 21.0, "elastic constant C₃₃": 61.5, "elastic constant C₄₄": 17.3, "elastic constant C₆₆": 17.9}, "minus_measured": {"bulk modulus": -0.2, "isotropic shear modulus": 0.9, "isotropic Young's modulus": 2.0, "isotropic Poisson's ratio": -0.009, "elastic constant C₁₁": 1.7, "elastic constant C₁₂": -0.7, "elastic constant C₁₃": -0.6, "elastic constant C₃₃": 0.1, "elastic constant C₄₄": 1.0, "elastic constant C₆₆": 1.1}}, {"method": "optB86b-vdW", "program": "VASP 6.6.1", "structure_from": "optB86b-vdW", "calculation": "small strains", "values": {"bulk modulus": 35.8, "isotropic shear modulus": 17.9, "isotropic Young's modulus": 46.1, "isotropic Poisson's ratio": 0.286, "elastic constant C₁₁": 61.2, "elastic constant C₁₂": 27.7, "elastic constant C₁₃": 20.7, "elastic constant C₃₃": 62.0, "elastic constant C₄₄": 17.4, "elastic constant C₆₆": 16.8}, "minus_measured": {"bulk modulus": 0.3, "isotropic shear modulus": 0.6, "isotropic Young's modulus": 1.5, "isotropic Poisson's ratio": -0.003, "elastic constant C₁₁": 1.9, "elastic constant C₁₂": 1.8, "elastic constant C₁₃": -0.9, "elastic constant C₃₃": 0.6, "elastic constant C₄₄": 1.1, "elastic constant C₆₆": 0.0}}, {"method": "optB88-vdW", "program": "VASP 6.6.1", "structure_from": "optB88-vdW", "calculation": "small strains", "values": {"bulk modulus": 34.7, "isotropic shear modulus": 16.7, "isotropic Young's modulus": 43.2, "isotropic Poisson's ratio": 0.293, "elastic constant C₁₁": 59.1, "elastic constant C₁₂": 26.2, "elastic constant C₁₃": 21.5, "elastic constant C₃₃": 56.4, "elastic constant C₄₄": 16.1, "elastic constant C₆₆": 16.5}, "minus_measured": {"bulk modulus": -0.8, "isotropic shear modulus": -0.6, "isotropic Young's modulus": -1.4, "isotropic Poisson's ratio": 0.004, "elastic constant C₁₁": -0.2, "elastic constant C₁₂": 0.3, "elastic constant C₁₃": -0.1, "elastic constant C₃₃": -5.0, "elastic constant C₄₄": -0.2, "elastic constant C₆₆": -0.3}}, {"method": "PBE+D3", "program": "our DFT code", "structure_from": "PBE+D3", "calculation": "small strains", "values": {"bulk modulus": 40.2, "isotropic shear modulus": 21.4, "isotropic Young's modulus": 54.6, "isotropic Poisson's ratio": 0.274, "elastic constant C₁₁": 69.0, "elastic constant C₁₂": 30.4, "elastic constant C₁₃": 22.0, "elastic constant C₃₃": 74.9, "elastic constant C₄₄": 21.2, "elastic constant C₆₆": 19.3}, "minus_measured": {"bulk modulus": 4.7, "isotropic shear modulus": 4.1, "isotropic Young's modulus": 10.0, "isotropic Poisson's ratio": -0.015, "elastic constant C₁₁": 9.7, "elastic constant C₁₂": 4.5, "elastic constant C₁₃": 0.4, "elastic constant C₃₃": 13.5, "elastic constant C₄₄": 4.9, "elastic constant C₆₆": 2.5}, "vCPU_hours": 0.12, "longest_run": "Our DFT code, PBE+D3 relaxation in a fixed cell for the elastic constants (2 atoms, 10,816 k-points, 4 steps): 17 s on 16 vCPUs (AMD EPYC)"}, {"method": "rev-vdW-DF2", "program": "VASP 6.6.1", "structure_from": "rev-vdW-DF2", "calculation": "small strains", "values": {"bulk modulus": 35.2, "isotropic shear modulus": 17.2, "isotropic Young's modulus": 44.3, "isotropic Poisson's ratio": 0.29, "elastic constant C₁₁": 59.8, "elastic constant C₁₂": 27.3, "elastic constant C₁₃": 20.6, "elastic constant C₃₃": 60.2, "elastic constant C₄₄": 16.5, "elastic constant C₆₆": 16.2}, "minus_measured": {"bulk modulus": -0.3, "isotropic shear modulus": -0.1, "isotropic Young's modulus": -0.3, "isotropic Poisson's ratio": 0.001, "elastic constant C₁₁": 0.5, "elastic constant C₁₂": 1.4, "elastic constant C₁₃": -1.0, "elastic constant C₃₃": -1.2, "elastic constant C₄₄": 0.2, "elastic constant C₆₆": -0.6}}, {"method": "revPBE+D3", "program": "our DFT code", "structure_from": "revPBE+D3", "calculation": "small strains", "values": {"bulk modulus": 41.5, "isotropic shear modulus": 23.7, "isotropic Young's modulus": 59.8, "isotropic Poisson's ratio": 0.26, "elastic constant C₁₁": 73.2, "elastic constant C₁₂": 31.2, "elastic constant C₁₃": 21.1, "elastic constant C₃₃": 80.9, "elastic constant C₄₄": 23.7, "elastic constant C₆₆": 21.0}, "minus_measured": {"bulk modulus": 6.0, "isotropic shear modulus": 6.4, "isotropic Young's modulus": 15.2, "isotropic Poisson's ratio": -0.029, "elastic constant C₁₁": 13.9, "elastic constant C₁₂": 5.3, "elastic constant C₁₃": -0.5, "elastic constant C₃₃": 19.5, "elastic constant C₄₄": 7.4, "elastic constant C₆₆": 4.2}, "vCPU_hours": 0.23, "longest_run": "Our DFT code, revPBE+D3 relaxation in a fixed cell for the elastic constants (2 atoms, 10,816 k-points, 3 steps): 30 s on 16 vCPUs (AMD EPYC)"}, {"method": "rVV10", "program": "VASP 6.6.1", "structure_from": "rVV10", "calculation": "small strains", "values": {"bulk modulus": 37.4, "isotropic shear modulus": 18.3, "isotropic Young's modulus": 47.3, "isotropic Poisson's ratio": 0.289, "elastic constant C₁₁": 63.2, "elastic constant C₁₂": 30.1, "elastic constant C₁₃": 20.7, "elastic constant C₃₃": 67.8, "elastic constant C₄₄": 17.6, "elastic constant C₆₆": 16.5}, "minus_measured": {"bulk modulus": 1.9, "isotropic shear modulus": 1.0, "isotropic Young's modulus": 2.7, "isotropic Poisson's ratio": 0.0, "elastic constant C₁₁": 3.9, "elastic constant C₁₂": 4.2, "elastic constant C₁₃": -0.9, "elastic constant C₃₃": 6.4, "elastic constant C₄₄": 1.3, "elastic constant C₆₆": -0.3}}, {"method": "vdW-DF-cx", "program": "VASP 6.6.1", "structure_from": "vdW-DF-cx", "calculation": "small strains", "values": {"bulk modulus": 35.1, "isotropic shear modulus": 18.1, "isotropic Young's modulus": 46.4, "isotropic Poisson's ratio": 0.28, "elastic constant C₁₁": 60.3, "elastic constant C₁₂": 27.1, "elastic constant C₁₃": 19.8, "elastic constant C₃₃": 62.1, "elastic constant C₄₄": 17.9, "elastic constant C₆₆": 16.6}, "minus_measured": {"bulk modulus": -0.4, "isotropic shear modulus": 0.8, "isotropic Young's modulus": 1.8, "isotropic Poisson's ratio": -0.009, "elastic constant C₁₁": 1.0, "elastic constant C₁₂": 1.2, "elastic constant C₁₃": -1.8, "elastic constant C₃₃": 0.7, "elastic constant C₄₄": 1.6, "elastic constant C₆₆": -0.2}}, {"method": "vdW-DF2", "program": "VASP 6.6.1", "structure_from": "vdW-DF2", "calculation": "small strains", "values": {"bulk modulus": 32.2, "isotropic shear modulus": 14.8, "isotropic Young's modulus": 38.5, "isotropic Poisson's ratio": 0.301, "elastic constant C₁₁": 53.7, "elastic constant C₁₂": 25.1, "elastic constant C₁₃": 19.7, "elastic constant C₃₃": 53.6, "elastic constant C₄₄": 13.9, "elastic constant C₆₆": 14.3}, "minus_measured": {"bulk modulus": -3.3, "isotropic shear modulus": -2.5, "isotropic Young's modulus": -6.1, "isotropic Poisson's ratio": 0.012, "elastic constant C₁₁": -5.6, "elastic constant C₁₂": -0.8, "elastic constant C₁₃": -1.9, "elastic constant C₃₃": -7.8, "elastic constant C₄₄": -2.4, "elastic constant C₆₆": -2.5}}, {"method": "vdW-DF3-opt2", "program": "VASP 6.6.1", "structure_from": "vdW-DF3-opt2", "calculation": "small strains", "values": {"bulk modulus": 35.5, "isotropic shear modulus": 17.3, "isotropic Young's modulus": 44.7, "isotropic Poisson's ratio": 0.29, "elastic constant C₁₁": 60.4, "elastic constant C₁₂": 27.5, "elastic constant C₁₃": 20.9, "elastic constant C₃₃": 60.8, "elastic constant C₄₄": 16.5, "elastic constant C₆₆": 16.5}, "minus_measured": {"bulk modulus": 0.0, "isotropic shear modulus": 0.0, "isotropic Young's modulus": 0.1, "isotropic Poisson's ratio": 0.001, "elastic constant C₁₁": 1.1, "elastic constant C₁₂": 1.6, "elastic constant C₁₃": -0.7, "elastic constant C₃₃": -0.6, "elastic constant C₄₄": 0.2, "elastic constant C₆₆": -0.3}}], "meta-GGAs": [{"method": "LAK", "program": "VASP 6.6.1", "structure_from": "LAK", "calculation": "small strains", "values": {"bulk modulus": 42.1, "isotropic shear modulus": 25.1, "isotropic Young's modulus": 62.9, "isotropic Poisson's ratio": 0.251, "elastic constant C₁₁": 77.7, "elastic constant C₁₂": 31.2, "elastic constant C₁₃": 21.3, "elastic constant C₃₃": 76.4, "elastic constant C₄₄": 25.1, "elastic constant C₆₆": 23.3}, "minus_measured": {"bulk modulus": 6.6, "isotropic shear modulus": 7.8, "isotropic Young's modulus": 18.3, "isotropic Poisson's ratio": -0.038, "elastic constant C₁₁": 18.4, "elastic constant C₁₂": 5.3, "elastic constant C₁₃": -0.3, "elastic constant C₃₃": 15.0, "elastic constant C₄₄": 8.8, "elastic constant C₆₆": 6.5}}, {"method": "MS2", "program": "VASP 6.6.1", "structure_from": "MS2", "calculation": "small strains", "values": {"bulk modulus": 39.4, "isotropic shear modulus": 23.6, "isotropic Young's modulus": 59.1, "isotropic Poisson's ratio": 0.25, "elastic constant C₁₁": 76.4, "elastic constant C₁₂": 27.0, "elastic constant C₁₃": 21.9, "elastic constant C₃₃": 62.5, "elastic constant C₄₄": 22.8, "elastic constant C₆₆": 24.7}, "minus_measured": {"bulk modulus": 3.9, "isotropic shear modulus": 6.3, "isotropic Young's modulus": 14.5, "isotropic Poisson's ratio": -0.039, "elastic constant C₁₁": 17.1, "elastic constant C₁₂": 1.1, "elastic constant C₁₃": 0.3, "elastic constant C₃₃": 1.1, "elastic constant C₄₄": 6.5, "elastic constant C₆₆": 7.9}}, {"method": "OFR2", "program": "VASP 6.6.1", "structure_from": "OFR2", "calculation": "small strains", "values": {"bulk modulus": 41.2, "isotropic shear modulus": 22.4, "isotropic Young's modulus": 57.0, "isotropic Poisson's ratio": 0.27, "elastic constant C₁₁": 72.6, "elastic constant C₁₂": 32.3, "elastic constant C₁₃": 21.3, "elastic constant C₃₃": 76.0, "elastic constant C₄₄": 22.1, "elastic constant C₆₆": 20.1}, "minus_measured": {"bulk modulus": 5.7, "isotropic shear modulus": 5.1, "isotropic Young's modulus": 12.4, "isotropic Poisson's ratio": -0.019, "elastic constant C₁₁": 13.3, "elastic constant C₁₂": 6.4, "elastic constant C₁₃": -0.3, "elastic constant C₃₃": 14.6, "elastic constant C₄₄": 5.8, "elastic constant C₆₆": 3.3}}, {"method": "revTPSS", "program": "VASP 6.6.1", "structure_from": "revTPSS", "calculation": "small strains", "values": {"bulk modulus": 38.3, "isotropic shear modulus": 20.2, "isotropic Young's modulus": 51.4, "isotropic Poisson's ratio": 0.276, "elastic constant C₁₁": 67.2, "elastic constant C₁₂": 29.5, "elastic constant C₁₃": 21.0, "elastic constant C₃₃": 67.9, "elastic constant C₄₄": 19.4, "elastic constant C₆₆": 18.9}, "minus_measured": {"bulk modulus": 2.8, "isotropic shear modulus": 2.9, "isotropic Young's modulus": 6.8, "isotropic Poisson's ratio": -0.013, "elastic constant C₁₁": 7.9, "elastic constant C₁₂": 3.6, "elastic constant C₁₃": -0.6, "elastic constant C₃₃": 6.5, "elastic constant C₄₄": 3.1, "elastic constant C₆₆": 2.1}}, {"method": "r²SCAN", "program": "our DFT code", "structure_from": "r²SCAN", "calculation": "small strains", "values": {"bulk modulus": 39.8, "isotropic shear modulus": 22.3, "isotropic Young's modulus": 56.3, "isotropic Poisson's ratio": 0.264, "elastic constant C₁₁": 69.1, "elastic constant C₁₂": 29.7, "elastic constant C₁₃": 21.3, "elastic constant C₃₃": 75.6, "elastic constant C₄₄": 22.7, "elastic constant C₆₆": 19.7}, "minus_measured": {"bulk modulus": 4.3, "isotropic shear modulus": 5.0, "isotropic Young's modulus": 11.7, "isotropic Poisson's ratio": -0.025, "elastic constant C₁₁": 9.8, "elastic constant C₁₂": 3.8, "elastic constant C₁₃": -0.3, "elastic constant C₃₃": 14.2, "elastic constant C₄₄": 6.4, "elastic constant C₆₆": 2.9}, "vCPU_hours": 0.28, "longest_run": "Our DFT code, r²SCAN relaxation in a fixed cell for the elastic constants (2 atoms, 10,816 k-points, 3 steps): 35 s on 16 vCPUs (AMD EPYC)"}, {"method": "r²SCAN", "program": "VASP 6.6.1", "structure_from": "r²SCAN", "calculation": "small strains", "values": {"bulk modulus": 40.5, "isotropic shear modulus": 22.6, "isotropic Young's modulus": 57.2, "isotropic Poisson's ratio": 0.265, "elastic constant C₁₁": 72.3, "elastic constant C₁₂": 31.0, "elastic constant C₁₃": 21.2, "elastic constant C₃₃": 73.8, "elastic constant C₄₄": 22.3, "elastic constant C₆₆": 20.7}, "minus_measured": {"bulk modulus": 5.0, "isotropic shear modulus": 5.3, "isotropic Young's modulus": 12.6, "isotropic Poisson's ratio": -0.024, "elastic constant C₁₁": 13.0, "elastic constant C₁₂": 5.1, "elastic constant C₁₃": -0.4, "elastic constant C₃₃": 12.4, "elastic constant C₄₄": 6.0, "elastic constant C₆₆": 3.9}}, {"method": "r²SCAN+D3", "program": "our DFT code", "structure_from": "r²SCAN+D3", "calculation": "small strains", "values": {"bulk modulus": 41.8, "isotropic shear modulus": 24.0, "isotropic Young's modulus": 60.3, "isotropic Poisson's ratio": 0.259, "elastic constant C₁₁": 73.2, "elastic constant C₁₂": 31.2, "elastic constant C₁₃": 21.6, "elastic constant C₃₃": 80.8, "elastic constant C₄₄": 24.4, "elastic constant C₆₆": 21.0}, "minus_measured": {"bulk modulus": 6.3, "isotropic shear modulus": 6.7, "isotropic Young's modulus": 15.7, "isotropic Poisson's ratio": -0.03, "elastic constant C₁₁": 13.9, "elastic constant C₁₂": 5.3, "elastic constant C₁₃": 0.0, "elastic constant C₃₃": 19.4, "elastic constant C₄₄": 8.1, "elastic constant C₆₆": 4.2}, "vCPU_hours": 0.21, "longest_run": "Our DFT code, r²SCAN+D3 relaxation in a fixed cell for the elastic constants (2 atoms, 10,816 k-points, 4 steps): 22 s on 16 vCPUs (AMD EPYC)"}, {"method": "r²SCAN+D4", "program": "our DFT code", "structure_from": "r²SCAN+D4", "calculation": "small strains", "values": {"bulk modulus": 40.2, "isotropic shear modulus": 22.6, "isotropic Young's modulus": 57.1, "isotropic Poisson's ratio": 0.263, "elastic constant C₁₁": 69.9, "elastic constant C₁₂": 30.0, "elastic constant C₁₃": 21.4, "elastic constant C₃₃": 76.6, "elastic constant C₄₄": 23.0, "elastic constant C₆₆": 20.0}, "minus_measured": {"bulk modulus": 4.7, "isotropic shear modulus": 5.3, "isotropic Young's modulus": 12.5, "isotropic Poisson's ratio": -0.026, "elastic constant C₁₁": 10.6, "elastic constant C₁₂": 4.1, "elastic constant C₁₃": -0.2, "elastic constant C₃₃": 15.2, "elastic constant C₄₄": 6.7, "elastic constant C₆₆": 3.2}, "vCPU_hours": 0.39, "longest_run": "Our DFT code, r²SCAN+D4 relaxation in a fixed cell for the elastic constants (2 atoms, 10,816 k-points, 3 steps): 57 s on 16 vCPUs (AMD EPYC)"}, {"method": "r²SCAN+rVV10", "program": "our DFT code", "structure_from": "r²SCAN+rVV10", "calculation": "small strains", "values": {"bulk modulus": 40.2, "isotropic shear modulus": 22.6, "isotropic Young's modulus": 57.0, "isotropic Poisson's ratio": 0.264, "elastic constant C₁₁": 69.9, "elastic constant C₁₂": 30.1, "elastic constant C₁₃": 21.4, "elastic constant C₃₃": 76.6, "elastic constant C₄₄": 23.0, "elastic constant C₆₆": 19.9}, "minus_measured": {"bulk modulus": 4.7, "isotropic shear modulus": 5.3, "isotropic Young's modulus": 12.4, "isotropic Poisson's ratio": -0.025, "elastic constant C₁₁": 10.6, "elastic constant C₁₂": 4.2, "elastic constant C₁₃": -0.2, "elastic constant C₃₃": 15.2, "elastic constant C₄₄": 6.7, "elastic constant C₆₆": 3.1}, "vCPU_hours": 0.39, "longest_run": "Our DFT code, r²SCAN+rVV10 relaxation in a fixed cell for the elastic constants (2 atoms, 10,816 k-points, 3 steps): 62 s on 16 vCPUs (AMD EPYC)"}, {"method": "r²SCAN, Reuss's bound at 300 K", "program": "Our DFT code; the learned potential PET-OMAD; the learned potential PET-MAD; the learned potential PET-OMat", "structure_from": "r²SCAN", "calculation": "quasi-harmonic phonons", "notes": ["Learned potentials only chose its wavevectors and screened its stability."], "values": {"bulk modulus": 36.9}, "details": {"bulk modulus": "and 39.5 at 0 K without vibrations"}, "minus_measured": {"bulk modulus": 1.4}, "vCPU_hours": 0.36, "longest_run": "Our DFT code, r²SCAN single point (8 atoms, 180 k-points, 550 eV cutoff): 20 s on 4 vCPUs (AMD EPYC)"}, {"method": "SCAN", "program": "VASP 6.6.1", "structure_from": "SCAN", "calculation": "small strains", "values": {"bulk modulus": 39.4, "isotropic shear modulus": 21.9, "isotropic Young's modulus": 55.5, "isotropic Poisson's ratio": 0.265, "elastic constant C₁₁": 72.9, "elastic constant C₁₂": 29.0, "elastic constant C₁₃": 22.0, "elastic constant C₃₃": 64.6, "elastic constant C₄₄": 21.0, "elastic constant C₆₆": 21.9}, "minus_measured": {"bulk modulus": 3.9, "isotropic shear modulus": 4.6, "isotropic Young's modulus": 10.9, "isotropic Poisson's ratio": -0.024, "elastic constant C₁₁": 13.6, "elastic constant C₁₂": 3.1, "elastic constant C₁₃": 0.4, "elastic constant C₃₃": 3.2, "elastic constant C₄₄": 4.7, "elastic constant C₆₆": 5.1}}], "hybrid functionals": [{"method": "B3LYP", "program": "our DFT code", "structure_from": "B3LYP", "calculation": "small strains in a hybrid", "notes": ["Our DFT code strained the relaxed crystal in B3LYP. Its stresses are corrected for a coarse k-mesh by runs of r²SCAN."], "caution": "Some of these results are doubtful; see the notes after them.", "values": {"bulk modulus": 34.6, "isotropic shear modulus": 19.6, "isotropic Young's modulus": 49.5, "isotropic Poisson's ratio": 0.262, "elastic constant C₁₁": 57.2, "elastic constant C₁₂": 21.0, "elastic constant C₁₃": 22.5, "elastic constant C₃₃": 66.0, "elastic constant C₄₄": 21.1, "elastic constant C₆₆": 18.1}, "minus_measured": {"bulk modulus": -0.9, "isotropic shear modulus": 2.3, "isotropic Young's modulus": 4.9, "isotropic Poisson's ratio": -0.027, "elastic constant C₁₁": -2.1, "elastic constant C₁₂": -4.9, "elastic constant C₁₃": 0.9, "elastic constant C₃₃": 4.6, "elastic constant C₄₄": 4.8, "elastic constant C₆₆": 1.3}, "vCPU_hours": 1.8, "longest_run": "Our DFT code, B3LYP single point for the elastic constants (2 atoms, 1,764 k-points): 70 s on 16 vCPUs (Intel Xeon)", "notes_on_the_results": {"notes": ["With 1,764 k-points on the coarse mesh in place of 1,152, the bulk and shear moduli are 34.9 and 19.1 GPa, and single strains' stiffnesses move by up to 8%."]}}, {"method": "HSE06", "program": "our DFT code", "structure_from": "HSE06", "calculation": "small strains in HSE06", "notes": ["Our DFT code strained the relaxed crystal in HSE06. Its stresses are corrected for a coarse k-mesh by runs of r²SCAN."], "caution": "Some of these results are doubtful; see the notes after them.", "values": {"bulk modulus": 37.5, "isotropic shear modulus": 20.8, "isotropic Young's modulus": 52.7, "isotropic Poisson's ratio": 0.266, "elastic constant C₁₁": 62.3, "elastic constant C₁₂": 26.1, "elastic constant C₁₃": 22.0, "elastic constant C₃₃": 72.7, "elastic constant C₄₄": 22.2, "elastic constant C₆₆": 18.1}, "minus_measured": {"bulk modulus": 2.0, "isotropic shear modulus": 3.5, "isotropic Young's modulus": 8.1, "isotropic Poisson's ratio": -0.023, "elastic constant C₁₁": 3.0, "elastic constant C₁₂": 0.2, "elastic constant C₁₃": 0.4, "elastic constant C₃₃": 11.3, "elastic constant C₄₄": 5.9, "elastic constant C₆₆": 1.3}, "vCPU_hours": 1.8, "longest_run": "Our DFT code, HSE06 single point for the elastic constants (2 atoms, 1,764 k-points): 1.8 min on 16 vCPUs (Intel Xeon)", "notes_on_the_results": {"notes": ["With 1,764 k-points on the coarse mesh in place of 1,152, the bulk and shear moduli are 37.5 and 20.7 GPa, and single strains' stiffnesses move by up to 3%."]}}, {"method": "HSE06+D3", "program": "our DFT code", "structure_from": "HSE06+D3", "calculation": "small strains in HSE06", "notes": ["Our DFT code strained the relaxed crystal in HSE06+D3. Its stresses are corrected for a coarse k-mesh by runs of r²SCAN+rVV10."], "caution": "Some of these results are doubtful; see the notes after them.", "values": {"bulk modulus": 42.7, "isotropic shear modulus": 25.1, "isotropic Young's modulus": 63.0, "isotropic Poisson's ratio": 0.254, "elastic constant C₁₁": 72.9, "elastic constant C₁₂": 29.7, "elastic constant C₁₃": 23.2, "elastic constant C₃₃": 86.3, "elastic constant C₄₄": 26.6, "elastic constant C₆₆": 21.6}, "minus_measured": {"bulk modulus": 7.2, "isotropic shear modulus": 7.8, "isotropic Young's modulus": 18.4, "isotropic Poisson's ratio": -0.035, "elastic constant C₁₁": 13.6, "elastic constant C₁₂": 3.8, "elastic constant C₁₃": 1.6, "elastic constant C₃₃": 24.9, "elastic constant C₄₄": 10.3, "elastic constant C₆₆": 4.8}, "vCPU_hours": 1.7, "longest_run": "Our DFT code, HSE06+D3 relaxation in a fixed cell for the elastic constants (2 atoms, 1,176 k-points, 2 steps): 63 s on 16 vCPUs (AMD EPYC)", "notes_on_the_results": {"notes": ["With 1,764 k-points on the coarse mesh in place of 1,176, the bulk and shear moduli are 42.7 and 25.3 GPa, and single strains' stiffnesses move by up to 3%."]}}, {"method": "HSEsol", "program": "our DFT code", "structure_from": "HSEsol", "calculation": "small strains in a hybrid", "notes": ["Our DFT code strained the relaxed crystal in HSEsol. Its stresses are corrected for a coarse k-mesh by runs of r²SCAN."], "caution": "Some of these results are doubtful; see the notes after them.", "values": {"bulk modulus": 38.3, "isotropic shear modulus": 21.0, "isotropic Young's modulus": 53.3, "isotropic Poisson's ratio": 0.268, "elastic constant C₁₁": 63.2, "elastic constant C₁₂": 27.3, "elastic constant C₁₃": 22.5, "elastic constant C₃₃": 73.7, "elastic constant C₄₄": 22.8, "elastic constant C₆₆": 17.9}, "minus_measured": {"bulk modulus": 2.8, "isotropic shear modulus": 3.7, "isotropic Young's modulus": 8.7, "isotropic Poisson's ratio": -0.021, "elastic constant C₁₁": 3.9, "elastic constant C₁₂": 1.4, "elastic constant C₁₃": 0.9, "elastic constant C₃₃": 12.3, "elastic constant C₄₄": 6.5, "elastic constant C₆₆": 1.1}, "vCPU_hours": 1.9, "longest_run": "Our DFT code, HSEsol single point for the elastic constants (2 atoms, 1,764 k-points): 74 s on 16 vCPUs (Intel Xeon)", "notes_on_the_results": {"notes": ["With 1,764 k-points on the coarse mesh in place of 1,152, the bulk and shear moduli are 38.3 and 21.0 GPa, and single strains' stiffnesses move by up to 3%."]}}, {"method": "PBE0", "program": "our DFT code", "structure_from": "PBE0", "calculation": "small strains in a hybrid", "notes": ["Our DFT code strained the relaxed crystal in PBE0. Its stresses are corrected for a coarse k-mesh by runs of r²SCAN."], "caution": "Some of these results are doubtful; see the notes after them.", "values": {"bulk modulus": 38.5, "isotropic shear modulus": 25.0, "isotropic Young's modulus": 61.7, "isotropic Poisson's ratio": 0.233, "elastic constant C₁₁": 69.9, "elastic constant C₁₂": 23.7, "elastic constant C₁₃": 20.7, "elastic constant C₃₃": 76.3, "elastic constant C₄₄": 25.9, "elastic constant C₆₆": 23.1}, "minus_measured": {"bulk modulus": 3.0, "isotropic shear modulus": 7.7, "isotropic Young's modulus": 17.1, "isotropic Poisson's ratio": -0.056, "elastic constant C₁₁": 10.6, "elastic constant C₁₂": -2.2, "elastic constant C₁₃": -0.9, "elastic constant C₃₃": 14.9, "elastic constant C₄₄": 9.6, "elastic constant C₆₆": 6.3}, "vCPU_hours": 2.1, "longest_run": "Our DFT code, PBE0 single point for the elastic constants (2 atoms, 1,764 k-points): 82 s on 16 vCPUs (Intel Xeon)", "notes_on_the_results": {"notes": ["With 1,764 k-points on the coarse mesh in place of 1,152, the bulk and shear moduli are 38.3 and 22.9 GPa, and single strains' stiffnesses move by up to 18%."]}}, {"method": "r²SCAN0", "program": "our DFT code", "structure_from": "r²SCAN0", "calculation": "small strains in a hybrid", "notes": ["Our DFT code strained the relaxed crystal in r²SCAN0. Its stresses are corrected for a coarse k-mesh by runs of r²SCAN."], "caution": "Some of these results are doubtful; see the notes after them.", "values": {"bulk modulus": 40.1, "isotropic shear modulus": 27.9, "isotropic Young's modulus": 68.0, "isotropic Poisson's ratio": 0.217, "elastic constant C₁₁": 75.6, "elastic constant C₁₂": 24.6, "elastic constant C₁₃": 19.1, "elastic constant C₃₃": 84.0, "elastic constant C₄₄": 28.6, "elastic constant C₆₆": 25.5}, "minus_measured": {"bulk modulus": 4.6, "isotropic shear modulus": 10.6, "isotropic Young's modulus": 23.4, "isotropic Poisson's ratio": -0.072, "elastic constant C₁₁": 16.3, "elastic constant C₁₂": -1.3, "elastic constant C₁₃": -2.5, "elastic constant C₃₃": 22.6, "elastic constant C₄₄": 12.3, "elastic constant C₆₆": 8.7}, "vCPU_hours": 1.7, "longest_run": "Our DFT code, r²SCAN0 single point for the elastic constants (2 atoms, 1,764 k-points): 62 s on 16 vCPUs (AMD EPYC)", "notes_on_the_results": {"notes": ["With 1,764 k-points on the coarse mesh in place of 1,152, the bulk and shear moduli are 39.9 and 25.3 GPa, and single strains' stiffnesses move by up to 16%."]}}, {"method": "r²SCANh", "program": "our DFT code", "structure_from": "r²SCANh", "calculation": "small strains in a hybrid", "notes": ["Our DFT code strained the relaxed crystal in r²SCANh. Its stresses are corrected for a coarse k-mesh by runs of r²SCAN."], "caution": "Some of these results are doubtful; see the notes after them.", "values": {"bulk modulus": 39.9, "isotropic shear modulus": 24.1, "isotropic Young's modulus": 60.1, "isotropic Poisson's ratio": 0.249, "elastic constant C₁₁": 68.3, "elastic constant C₁₂": 27.6, "elastic constant C₁₃": 21.3, "elastic constant C₃₃": 82.8, "elastic constant C₄₄": 25.7, "elastic constant C₆₆": 20.3}, "minus_measured": {"bulk modulus": 4.4, "isotropic shear modulus": 6.8, "isotropic Young's modulus": 15.5, "isotropic Poisson's ratio": -0.04, "elastic constant C₁₁": 9.0, "elastic constant C₁₂": 1.7, "elastic constant C₁₃": -0.3, "elastic constant C₃₃": 21.4, "elastic constant C₄₄": 9.4, "elastic constant C₆₆": 3.5}, "vCPU_hours": 2.3, "longest_run": "Our DFT code, r²SCANh relaxation in a fixed cell for the elastic constants (2 atoms, 1,152 k-points, 1 step): 2.4 min on 16 vCPUs (AMD EPYC)", "notes_on_the_results": {"notes": ["With 1,764 k-points on the coarse mesh in place of 1,152, the bulk and shear moduli are 40.0 and 23.4 GPa, and single strains' stiffnesses move by up to 4%."]}}], "the RPA": [{"method": "RPA", "program": "our DFT code", "structure_from": "r²SCAN", "calculation": "the RPA on the bulk modulus", "uncertainty_of_the_calculation": {"bulk modulus": 2.0}, "values": {"bulk modulus": 39.4}, "minus_measured": {"bulk modulus": 3.9}, "vCPU_hours": 14, "longest_run": "Our DFT code, RPA@r²SCAN total energy at reduced cutoffs with its ground state (2 atoms, 196 k-points, 125 empty bands, 200 eV response cutoff): 13 min on 16 vCPUs (Intel Xeon)"}]}, "without_a_value": [{"methods": ["AFQMC on the volume, on r²SCAN in our DFT code"], "why": "Our set-up doesn't run it: As it's set up here, AFQMC walks closed shells at one k-point, so it takes only an insulator without moments, and this crystal isn't one."}], "notes_on_the_results": {"notes_on_several_methods": [{"methods": ["B3LYP", "HSE06", "HSE06+D3", "HSEsol", "PBE0", "r²SCAN0", "r²SCANh"], "note": "r²SCAN has next to no gap there, so that correction is rough."}]}}